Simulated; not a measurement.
{"formula": "Na", "space_group": "Im-3m", "property": "thermal expansion", "units": {"linear thermal expansion": "10⁻⁶/K"}, "notes": ["The starting structure is a measured one from the Crystallography Open Database, with 1 atom in the primitive cell.", "A method without structure_from relaxed the crystal itself. Its time sums all of its runs on this crystal, with any search of magnetic orders. A method with structure_from starts from that ground state, whose runs its time leaves out, and so does one with relaxed_again_from, which then relaxes the crystal by its own method. Runs on elements and free atoms, which many crystals share, are mostly left out too. Machines differ, so like runs' times can differ severalfold. K-points are counted before symmetry."], "notes_on_several_methods": [{"methods": "all", "note": "This first-order formula was chosen here over the full quasi-harmonic one because it matched measured expansions better, and this crystal may have been among those compared."}], "measured": [{"quantity": "linear thermal expansion", "value": 68.8, "conditions": "at 293 K", "source": "assessed by Corruccini and Gniewek, NBS Monograph 29, 1961"}, {"quantity": "Grüneisen parameter", "value": 1.24, "conditions": "at 295 K, from piston-displacement equations of state", "source": "Anderson and Swenson, Physical Review B, 1983"}], "calculated": {"learned potentials": [{"method": "PET-OMAD, quasi-harmonic to first order, on a structure that the potential relaxed and DFT didn't, at 300 K", "program": "the learned potential PET-OMAD", "relaxed_again_from": "r²SCAN", "calculation": "quasi-harmonic phonons in a learned potential", "values": {"linear thermal expansion": 61.7, "Grüneisen parameter": 1.29}, "minus_measured": {"linear thermal expansion": -7.1, "Grüneisen parameter": 0.05}, "vCPU_hours": 0.038, "longest_run": "The learned potential PET-OMAD, relaxation, and quasi-harmonic phonons in supercells (1-atom unit cell): 22 s on 4 vCPUs (Intel Xeon)"}, {"method": "PET-OMat, quasi-harmonic to first order, on a structure that the potential relaxed and DFT didn't, at 300 K", "program": "the learned potential PET-OMat", "relaxed_again_from": "r²SCAN", "calculation": "quasi-harmonic phonons in a learned potential", "values": {"linear thermal expansion": 64.5, "Grüneisen parameter": 1.36}, "minus_measured": {"linear thermal expansion": -4.3, "Grüneisen parameter": 0.12}, "vCPU_hours": 0.036, "longest_run": "The learned potential PET-OMat, relaxation, and quasi-harmonic phonons in supercells (1-atom unit cell): 19 s on 4 vCPUs (Intel Xeon)"}], "GGAs": [{"method": "PBEsol, quasi-harmonic to first order, at 300 K, on the crystal relaxed again in that", "program": "The DFT code; the learned potential PET-OMAD; the learned potential PET-MAD; the learned potential PET-OMat", "relaxed_again_from": "r²SCAN", "calculation": "quasi-harmonic phonons", "notes": ["Learned potentials only chose its wavevectors and screened its stability."], "values": {"linear thermal expansion": 59.4, "Grüneisen parameter": 1.2}, "minus_measured": {"linear thermal expansion": -9.4, "Grüneisen parameter": -0.04}, "vCPU_hours": 0.48, "longest_run": "PBEsol single point (12 atoms, 80 k-points): 30 s on 4 vCPUs (Intel Xeon)", "notes_on_the_results": {"notes": ["In our test the first-order coefficient in plain PBEsol was 14 to 24% too low for five soft metals, of the alkalis and the heaviest p elements."]}}], "meta-GGAs": [{"method": "r²SCAN, quasi-harmonic to first order, at 300 K", "program": "The DFT code; the learned potential PET-OMAD; the learned potential PET-MAD; the learned potential PET-OMat", "structure_from": "r²SCAN", "calculation": "quasi-harmonic phonons", "notes": ["Learned potentials only chose its wavevectors and screened its stability.", "In our test the first-order coefficient in plain r²SCAN was 14 to 32% too low for Li, Na, K, Mg and Al."], "values": {"linear thermal expansion": 52.8, "Grüneisen parameter": 1.08}, "minus_measured": {"linear thermal expansion": -16.0, "Grüneisen parameter": -0.16}, "vCPU_hours": 1.3, "longest_run": "r²SCAN single point (12 atoms, 72 k-points): 29 s on 16 vCPUs (Intel Xeon)"}]}, "without_a_value": [{"methods": ["quasi-harmonic phonons in a learned potential (potential: PET-MAD), on r²SCAN"], "why": "It ran, and gave no value of this that we count. Its report says: The expansion isn't settled, since some modes change so steeply with strain that the approximation fails by 300 K, as it does near a soft mode or in a very anharmonic crystal."}]}